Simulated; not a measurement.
{"formula": "ZnO", "space_group": "P6_3mc", "property": "zero-point shift of the gap", "units": {"zero-point shift of the gap": "meV"}, "notes": ["The starting structure is a measured one from the Crystallography Open Database, with 4 atoms in the primitive cell.", "A method without structure_from relaxed the crystal itself. Its time sums all of its runs on this crystal, with any search of magnetic orders. A method with structure_from starts from that ground state, whose runs its time leaves out, and so does one with relaxed_again_from, which then relaxes the crystal by its own method. Runs on elements and free atoms, which many crystals share, are mostly left out too. Machines differ, so like runs' times can differ severalfold. K-points are counted before symmetry."], "measured": [{"quantity": "zero-point shift of the gap", "value": -164, "conditions": "from the gap's dependence on isotopic mass", "source": "quoted by Miglio et al., arXiv:2011.12765, 2020"}], "calculated": {"with the shift by vibrations": [{"method": "r²SCAN's harmonic phonons, and in part a learned potential's expansion of a structure that it relaxed and DFT didn't", "program": "VASP 6.6.1; our DFT code; the learned potential PET-OMAD; the learned potential PET-MAD", "structure_from": "r²SCAN", "calculation": "the gap with temperature", "values": {"zero-point shift of the gap": -228}, "minus_measured": {"zero-point shift of the gap": -64}, "vCPU_hours": 11, "longest_run": "VASP, r²SCAN Allen–Heine–Cardona gap renormalisation with its ground state and finite-displacement supercells (72 atoms, 1 k-point, 25,432-point interpolated q-mesh of the 4-atom cell): 21 min on 32 vCPUs (AMD EPYC)"}]}}